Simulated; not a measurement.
{"formula": "Cd", "space_group": "P6_3/mmc", "property": "stiffness", "units": {"bulk modulus": "GPa", "isotropic shear modulus": "GPa", "isotropic Young's modulus": "GPa", "elastic constant C₁₁": "GPa", "elastic constant C₁₂": "GPa", "elastic constant C₁₃": "GPa", "elastic constant C₃₃": "GPa", "elastic constant C₄₄": "GPa", "hardness": "GPa"}, "notes": ["Crystals usually soften as they warm, so a modulus that is measured at room temperature tends to lie below the true one at 0 K.", "A hardness depends on the load, and on the sample's defects and grain size.", "The starting structure is a measured one from the Crystallography Open Database, with 2 atoms in the primitive cell.", "A method without structure_from relaxed the crystal itself. Its time sums all of its runs on this crystal, with any search of magnetic orders. A method with structure_from starts from that ground state, whose runs its time leaves out, and so does one with relaxed_again_from, which then relaxes the crystal by its own method. Runs on elements and free atoms, which many crystals share, are mostly left out too. Machines differ, so like runs' times can differ severalfold. K-points are counted before symmetry."], "notes_on_several_methods": [{"methods": ["B3LYP", "B3LYP, Hill's mean", "B3LYP, Reuss's bound, as under hydrostatic pressure", "PBE0", "PBE0, Hill's mean", "PBE0, Reuss's bound, as under hydrostatic pressure", "r²SCANh", "r²SCANh, Hill's mean", "r²SCANh, Reuss's bound, as under hydrostatic pressure"], "note": "With unscreened exchange a metal's shear constants may be further off."}], "caution": "Some of these results are doubtful; see the notes after them.", "measured": [{"quantity": "bulk modulus", "value": 46, "source": "quoted by Srinivasan et al., 2015"}, {"quantity": "isotropic shear modulus", "value": 23.6, "conditions": "the mean of the Voigt and Reuss bounds, at room temperature, from the elastic constants, on a single crystal", "source": "assessed by Tromans, International Journal of Research and Reviews in Applied Sciences, 2011"}, {"quantity": "isotropic Young's modulus", "value": 61.8, "conditions": "the mean of the Voigt and Reuss bounds, at room temperature, from the elastic constants, on a single crystal", "source": "assessed by Tromans, International Journal of Research and Reviews in Applied Sciences, 2011"}, {"quantity": "isotropic Poisson's ratio", "value": 0.309, "conditions": "from means of the Voigt and Reuss moduli, at room temperature, from the elastic constants, on a single crystal", "source": "assessed by Tromans, International Journal of Research and Reviews in Applied Sciences, 2011"}, {"quantity": "elastic constant C₁₁", "value": 114.5, "conditions": "at 300 K, by ultrasonic pulse-echo, on a single crystal", "source": "Chang and Himmel, UCRL-16696, 1966"}, {"quantity": "elastic constant C₁₂", "value": 39.5, "conditions": "at room temperature, on a single crystal", "source": "quoted by Yousefpour and Bhattacharya, arXiv:2612.09144, 2026"}, {"quantity": "elastic constant C₁₃", "value": 39.9, "conditions": "at room temperature, on a single crystal", "source": "quoted by Yousefpour and Bhattacharya, arXiv:2612.09144, 2026"}, {"quantity": "elastic constant C₃₃", "value": 50.9, "conditions": "at 300 K, by ultrasonic pulse-echo, on a single crystal", "source": "Chang and Himmel, UCRL-16696, 1966"}, {"quantity": "elastic constant C₄₄", "value": 19.9, "conditions": "at 300 K, by ultrasonic pulse-echo, on a single crystal", "source": "Chang and Himmel, UCRL-16696, 1966"}, {"quantity": "hardness", "value": 0.206, "conditions": "give or take 0.029, a Vickers hardness, under 0.098 N, by microindentation, on a single crystal", "source": "Shcherban et al., East European Journal of Physics, 2020"}], "calculated": {"the local density approximation": [{"method": "LDA", "program": "our DFT code", "structure_from": "LDA", "calculation": "small strains", "values": {"isotropic shear modulus": 27.1, "isotropic Young's modulus": 71.8, "isotropic Poisson's ratio": 0.324, "elastic constant C₁₁": 140, "elastic constant C₁₂": 60.3, "elastic constant C₁₃": 51.2, "elastic constant C₃₃": 64.7, "elastic constant C₄₄": 22.1}, "minus_measured": {"isotropic shear modulus": 3.5, "isotropic Young's modulus": 10.0, "isotropic Poisson's ratio": 0.015, "elastic constant C₁₁": 26, "elastic constant C₁₂": 20.8, "elastic constant C₁₃": 11.3, "elastic constant C₃₃": 13.8, "elastic constant C₄₄": 2.2}, "vCPU_hours": 0.13, "longest_run": "Our DFT code, LDA relaxation in a fixed cell for the elastic constants (2 atoms, 11,760 k-points, 3 steps): 16 s on 16 vCPUs (AMD EPYC)", "time_is_shared_with": ["LDA, Hill's mean", "LDA, Reuss's bound, as under hydrostatic pressure"]}, {"method": "LDA, Hill's mean", "program": "our DFT code", "structure_from": "LDA", "calculation": "small strains", "values": {"bulk modulus": 68.2}, "minus_measured": {"bulk modulus": 22.2}, "vCPU_hours": 0.13, "longest_run": "Our DFT code, LDA relaxation in a fixed cell for the elastic constants (2 atoms, 11,760 k-points, 3 steps): 16 s on 16 vCPUs (AMD EPYC)", "time_is_shared_with": ["LDA, Reuss's bound, as under hydrostatic pressure", "LDA"]}, {"method": "LDA, Reuss's bound, as under hydrostatic pressure", "program": "our DFT code", "structure_from": "LDA", "calculation": "small strains", "values": {"bulk modulus": 61.8}, "minus_measured": {"bulk modulus": 15.8}, "vCPU_hours": 0.13, "longest_run": "Our DFT code, LDA relaxation in a fixed cell for the elastic constants (2 atoms, 11,760 k-points, 3 steps): 16 s on 16 vCPUs (AMD EPYC)", "time_is_shared_with": ["LDA, Hill's mean", "LDA"]}], "GGAs": [{"method": "AM05", "program": "VASP 6.6.1", "structure_from": "AM05", "calculation": "small strains", "values": {"isotropic shear modulus": 26.0, "isotropic Young's modulus": 67.3, "isotropic Poisson's ratio": 0.292, "elastic constant C₁₁": 129, "elastic constant C₁₂": 46.8, "elastic constant C₁₃": 35.9, "elastic constant C₃₃": 50.1, "elastic constant C₄₄": 19.0}, "minus_measured": {"isotropic shear modulus": 2.4, "isotropic Young's modulus": 5.5, "isotropic Poisson's ratio": -0.017, "elastic constant C₁₁": 14, "elastic constant C₁₂": 7.3, "elastic constant C₁₃": -4.0, "elastic constant C₃₃": -0.8, "elastic constant C₄₄": -0.9}}, {"method": "AM05, Hill's mean", "program": "VASP 6.6.1", "structure_from": "AM05", "calculation": "small strains", "values": {"bulk modulus": 53.8}, "minus_measured": {"bulk modulus": 7.8}}, {"method": "AM05, Reuss's bound, as under hydrostatic pressure", "program": "VASP 6.6.1", "structure_from": "AM05", "calculation": "small strains", "values": {"bulk modulus": 47.1}, "minus_measured": {"bulk modulus": 1.1}}, {"method": "PBE", "program": "our DFT code", "structure_from": "PBE", "calculation": "small strains", "values": {"isotropic shear modulus": 14.0, "isotropic Young's modulus": 37.7, "isotropic Poisson's ratio": 0.349, "elastic constant C₁₁": 80.0, "elastic constant C₁₂": 43.6, "elastic constant C₁₃": 30.0, "elastic constant C₃₃": 40.4, "elastic constant C₄₄": 11.2}, "minus_measured": {"isotropic shear modulus": -9.6, "isotropic Young's modulus": -24.1, "isotropic Poisson's ratio": 0.04, "elastic constant C₁₁": -34.5, "elastic constant C₁₂": 4.1, "elastic constant C₁₃": -9.9, "elastic constant C₃₃": -10.5, "elastic constant C₄₄": -8.7}, "vCPU_hours": 0.38, "longest_run": "Our DFT code, PBE relaxation in a fixed cell for the elastic constants (2 atoms, 10,206 k-points, 4 steps): 41 s on 16 vCPUs (Intel Xeon)", "time_is_shared_with": ["PBE, Hill's mean", "PBE, Reuss's bound, as under hydrostatic pressure"]}, {"method": "PBE, Hill's mean", "program": "our DFT code", "structure_from": "PBE", "calculation": "small strains", "values": {"bulk modulus": 41.5}, "minus_measured": {"bulk modulus": -4.5}, "vCPU_hours": 0.38, "longest_run": "Our DFT code, PBE relaxation in a fixed cell for the elastic constants (2 atoms, 10,206 k-points, 4 steps): 41 s on 16 vCPUs (Intel Xeon)", "time_is_shared_with": ["PBE, Reuss's bound, as under hydrostatic pressure", "PBE"]}, {"method": "PBE, Reuss's bound, as under hydrostatic pressure", "program": "our DFT code", "structure_from": "PBE", "calculation": "small strains", "values": {"bulk modulus": 37.8}, "minus_measured": {"bulk modulus": -8.2}, "vCPU_hours": 0.38, "longest_run": "Our DFT code, PBE relaxation in a fixed cell for the elastic constants (2 atoms, 10,206 k-points, 4 steps): 41 s on 16 vCPUs (Intel Xeon)", "time_is_shared_with": ["PBE, Hill's mean", "PBE"]}, {"method": "PBEsol", "program": "our DFT code", "structure_from": "PBEsol", "calculation": "small strains", "values": {"isotropic shear modulus": 22.6, "isotropic Young's modulus": 59.9, "isotropic Poisson's ratio": 0.327, "elastic constant C₁₁": 116, "elastic constant C₁₂": 51.6, "elastic constant C₁₃": 44.0, "elastic constant C₃₃": 55.5, "elastic constant C₄₄": 19.4}, "minus_measured": {"isotropic shear modulus": -1.0, "isotropic Young's modulus": -1.9, "isotropic Poisson's ratio": 0.018, "elastic constant C₁₁": 2, "elastic constant C₁₂": 12.1, "elastic constant C₁₃": 4.1, "elastic constant C₃₃": 4.6, "elastic constant C₄₄": -0.5}, "vCPU_hours": 0.18, "longest_run": "Our DFT code, PBEsol relaxation in a fixed cell for the elastic constants (2 atoms, 10,935 k-points, 4 steps): 24 s on 16 vCPUs (Intel Xeon)", "time_is_shared_with": ["PBEsol, Hill's mean", "PBEsol, Reuss's bound, as under hydrostatic pressure"]}, {"method": "PBEsol, Hill's mean", "program": "our DFT code", "structure_from": "PBEsol", "calculation": "small strains", "values": {"bulk modulus": 57.9}, "minus_measured": {"bulk modulus": 11.9}, "vCPU_hours": 0.18, "longest_run": "Our DFT code, PBEsol relaxation in a fixed cell for the elastic constants (2 atoms, 10,935 k-points, 4 steps): 24 s on 16 vCPUs (Intel Xeon)", "time_is_shared_with": ["PBEsol, Reuss's bound, as under hydrostatic pressure", "PBEsol"]}, {"method": "PBEsol, Reuss's bound, as under hydrostatic pressure", "program": "our DFT code", "structure_from": "PBEsol", "calculation": "small strains", "values": {"bulk modulus": 52.9}, "minus_measured": {"bulk modulus": 6.9}, "vCPU_hours": 0.18, "longest_run": "Our DFT code, PBEsol relaxation in a fixed cell for the elastic constants (2 atoms, 10,935 k-points, 4 steps): 24 s on 16 vCPUs (Intel Xeon)", "time_is_shared_with": ["PBEsol, Hill's mean", "PBEsol"]}, {"method": "revPBE", "program": "our DFT code", "structure_from": "revPBE", "calculation": "small strains", "values": {"isotropic shear modulus": 10.1, "isotropic Young's modulus": 27.7, "isotropic Poisson's ratio": 0.365, "elastic constant C₁₁": 62.1, "elastic constant C₁₂": 38.1, "elastic constant C₁₃": 24.8, "elastic constant C₃₃": 33.3, "elastic constant C₄₄": 8.5}, "minus_measured": {"isotropic shear modulus": -13.5, "isotropic Young's modulus": -34.1, "isotropic Poisson's ratio": 0.056, "elastic constant C₁₁": -52.4, "elastic constant C₁₂": -1.4, "elastic constant C₁₃": -15.1, "elastic constant C₃₃": -17.6, "elastic constant C₄₄": -11.4}, "vCPU_hours": 0.2, "longest_run": "Our DFT code, revPBE relaxation in a fixed cell for the elastic constants (2 atoms, 10,206 k-points, 5 steps): 26 s on 16 vCPUs (AMD EPYC)", "time_is_shared_with": ["revPBE, Hill's mean", "revPBE, Reuss's bound, as under hydrostatic pressure"]}, {"method": "revPBE, Hill's mean", "program": "our DFT code", "structure_from": "revPBE", "calculation": "small strains", "values": {"bulk modulus": 34.1}, "minus_measured": {"bulk modulus": -11.9}, "vCPU_hours": 0.2, "longest_run": "Our DFT code, revPBE relaxation in a fixed cell for the elastic constants (2 atoms, 10,206 k-points, 5 steps): 26 s on 16 vCPUs (AMD EPYC)", "time_is_shared_with": ["revPBE, Reuss's bound, as under hydrostatic pressure", "revPBE"]}, {"method": "revPBE, Reuss's bound, as under hydrostatic pressure", "program": "our DFT code", "structure_from": "revPBE", "calculation": "small strains", "values": {"bulk modulus": 31.2}, "minus_measured": {"bulk modulus": -14.8}, "vCPU_hours": 0.2, "longest_run": "Our DFT code, revPBE relaxation in a fixed cell for the elastic constants (2 atoms, 10,206 k-points, 5 steps): 26 s on 16 vCPUs (AMD EPYC)", "time_is_shared_with": ["revPBE, Hill's mean", "revPBE"]}, {"method": "RPBE", "program": "our DFT code", "structure_from": "RPBE", "calculation": "small strains", "values": {"isotropic shear modulus": 8.56, "isotropic Young's modulus": 23.5, "isotropic Poisson's ratio": 0.374, "elastic constant C₁₁": 54.8, "elastic constant C₁₂": 35.8, "elastic constant C₁₃": 23.4, "elastic constant C₃₃": 29.8, "elastic constant C₄₄": 7.7}, "minus_measured": {"isotropic shear modulus": -15.04, "isotropic Young's modulus": -38.3, "isotropic Poisson's ratio": 0.065, "elastic constant C₁₁": -59.7, "elastic constant C₁₂": -3.7, "elastic constant C₁₃": -16.5, "elastic constant C₃₃": -21.1, "elastic constant C₄₄": -12.2}, "vCPU_hours": 0.31, "longest_run": "Our DFT code, RPBE relaxation in a fixed cell for the elastic constants (2 atoms, 9,464 k-points, 5 steps): 46 s on 16 vCPUs (AMD EPYC)", "time_is_shared_with": ["RPBE, Hill's mean", "RPBE, Reuss's bound, as under hydrostatic pressure"]}, {"method": "RPBE, Hill's mean", "program": "our DFT code", "structure_from": "RPBE", "calculation": "small strains", "values": {"bulk modulus": 31.1}, "minus_measured": {"bulk modulus": -14.9}, "vCPU_hours": 0.31, "longest_run": "Our DFT code, RPBE relaxation in a fixed cell for the elastic constants (2 atoms, 9,464 k-points, 5 steps): 46 s on 16 vCPUs (AMD EPYC)", "time_is_shared_with": ["RPBE, Reuss's bound, as under hydrostatic pressure", "RPBE"]}, {"method": "RPBE, Reuss's bound, as under hydrostatic pressure", "program": "our DFT code", "structure_from": "RPBE", "calculation": "small strains", "values": {"bulk modulus": 28.4}, "minus_measured": {"bulk modulus": -17.6}, "vCPU_hours": 0.31, "longest_run": "Our DFT code, RPBE relaxation in a fixed cell for the elastic constants (2 atoms, 9,464 k-points, 5 steps): 46 s on 16 vCPUs (AMD EPYC)", "time_is_shared_with": ["RPBE, Hill's mean", "RPBE"]}], "GGAs with dispersion forces": [{"method": "optB86b-vdW", "program": "VASP 6.6.1", "structure_from": "optB86b-vdW", "calculation": "small strains", "values": {"isotropic shear modulus": 18.1, "isotropic Young's modulus": 48.6, "isotropic Poisson's ratio": 0.341, "elastic constant C₁₁": 99.6, "elastic constant C₁₂": 51.4, "elastic constant C₁₃": 35.7, "elastic constant C₃₃": 50.6, "elastic constant C₄₄": 14.1}, "minus_measured": {"isotropic shear modulus": -5.5, "isotropic Young's modulus": -13.2, "isotropic Poisson's ratio": 0.032, "elastic constant C₁₁": -14.9, "elastic constant C₁₂": 11.9, "elastic constant C₁₃": -4.2, "elastic constant C₃₃": -0.3, "elastic constant C₄₄": -5.8}}, {"method": "optB86b-vdW, Hill's mean", "program": "VASP 6.6.1", "structure_from": "optB86b-vdW", "calculation": "small strains", "values": {"bulk modulus": 50.8}, "minus_measured": {"bulk modulus": 4.8}}, {"method": "optB86b-vdW, Reuss's bound, as under hydrostatic pressure", "program": "VASP 6.6.1", "structure_from": "optB86b-vdW", "calculation": "small strains", "values": {"bulk modulus": 46.5}, "minus_measured": {"bulk modulus": 0.5}}, {"method": "optB88-vdW", "program": "VASP 6.6.1", "structure_from": "optB88-vdW", "calculation": "small strains", "values": {"isotropic shear modulus": 12.7, "isotropic Young's modulus": 34.7, "isotropic Poisson's ratio": 0.365, "elastic constant C₁₁": 83.9, "elastic constant C₁₂": 51.5, "elastic constant C₁₃": 27.5, "elastic constant C₃₃": 43.1, "elastic constant C₄₄": 8.5}, "minus_measured": {"isotropic shear modulus": -10.9, "isotropic Young's modulus": -27.1, "isotropic Poisson's ratio": 0.056, "elastic constant C₁₁": -30.6, "elastic constant C₁₂": 12.0, "elastic constant C₁₃": -12.4, "elastic constant C₃₃": -7.8, "elastic constant C₄₄": -11.4}}, {"method": "optB88-vdW, Hill's mean", "program": "VASP 6.6.1", "structure_from": "optB88-vdW", "calculation": "small strains", "values": {"bulk modulus": 42.9}, "minus_measured": {"bulk modulus": -3.1}}, {"method": "optB88-vdW, Reuss's bound, as under hydrostatic pressure", "program": "VASP 6.6.1", "structure_from": "optB88-vdW", "calculation": "small strains", "values": {"bulk modulus": 38.7}, "minus_measured": {"bulk modulus": -7.3}}, {"method": "PBE+D3", "program": "our DFT code", "structure_from": "PBE+D3", "calculation": "small strains", "values": {"isotropic shear modulus": 19.6, "isotropic Young's modulus": 52.4, "isotropic Poisson's ratio": 0.34, "elastic constant C₁₁": 100, "elastic constant C₁₂": 47.8, "elastic constant C₁₃": 41.7, "elastic constant C₃₃": 55.3, "elastic constant C₄₄": 17.0}, "minus_measured": {"isotropic shear modulus": -4.0, "isotropic Young's modulus": -9.4, "isotropic Poisson's ratio": 0.031, "elastic constant C₁₁": -14, "elastic constant C₁₂": 8.3, "elastic constant C₁₃": 1.8, "elastic constant C₃₃": 4.4, "elastic constant C₄₄": -2.9}, "vCPU_hours": 0.22, "longest_run": "Our DFT code, PBE+D3 relaxation in a fixed cell for the elastic constants (2 atoms, 10,935 k-points, 4 steps): 28 s on 16 vCPUs (AMD EPYC)", "time_is_shared_with": ["PBE+D3, Hill's mean", "PBE+D3, Reuss's bound, as under hydrostatic pressure"]}, {"method": "PBE+D3, Hill's mean", "program": "our DFT code", "structure_from": "PBE+D3", "calculation": "small strains", "values": {"bulk modulus": 54.5}, "minus_measured": {"bulk modulus": 8.5}, "vCPU_hours": 0.22, "longest_run": "Our DFT code, PBE+D3 relaxation in a fixed cell for the elastic constants (2 atoms, 10,935 k-points, 4 steps): 28 s on 16 vCPUs (AMD EPYC)", "time_is_shared_with": ["PBE+D3, Reuss's bound, as under hydrostatic pressure", "PBE+D3"]}, {"method": "PBE+D3, Reuss's bound, as under hydrostatic pressure", "program": "our DFT code", "structure_from": "PBE+D3", "calculation": "small strains", "values": {"bulk modulus": 51.3}, "minus_measured": {"bulk modulus": 5.3}, "vCPU_hours": 0.22, "longest_run": "Our DFT code, PBE+D3 relaxation in a fixed cell for the elastic constants (2 atoms, 10,935 k-points, 4 steps): 28 s on 16 vCPUs (AMD EPYC)", "time_is_shared_with": ["PBE+D3, Hill's mean", "PBE+D3"]}, {"method": "rev-vdW-DF2", "program": "VASP 6.6.1", "structure_from": "rev-vdW-DF2", "calculation": "small strains", "values": {"isotropic shear modulus": 16.4, "isotropic Young's modulus": 44.1, "isotropic Poisson's ratio": 0.347, "elastic constant C₁₁": 93.0, "elastic constant C₁₂": 50.9, "elastic constant C₁₃": 33.7, "elastic constant C₃₃": 47.7, "elastic constant C₄₄": 12.9}, "minus_measured": {"isotropic shear modulus": -7.2, "isotropic Young's modulus": -17.7, "isotropic Poisson's ratio": 0.038, "elastic constant C₁₁": -21.5, "elastic constant C₁₂": 11.4, "elastic constant C₁₃": -6.2, "elastic constant C₃₃": -3.2, "elastic constant C₄₄": -7.0}}, {"method": "rev-vdW-DF2, Hill's mean", "program": "VASP 6.6.1", "structure_from": "rev-vdW-DF2", "calculation": "small strains", "values": {"bulk modulus": 48.1}, "minus_measured": {"bulk modulus": 2.1}}, {"method": "rev-vdW-DF2, Reuss's bound, as under hydrostatic pressure", "program": "VASP 6.6.1", "structure_from": "rev-vdW-DF2", "calculation": "small strains", "values": {"bulk modulus": 43.9}, "minus_measured": {"bulk modulus": -2.1}}, {"method": "revPBE+D3", "program": "our DFT code", "structure_from": "revPBE+D3", "calculation": "small strains", "values": {"isotropic shear modulus": 23.3, "isotropic Young's modulus": 61.5, "isotropic Poisson's ratio": 0.323, "elastic constant C₁₁": 109, "elastic constant C₁₂": 47.0, "elastic constant C₁₃": 42.3, "elastic constant C₃₃": 62.5, "elastic constant C₄₄": 19.9}, "minus_measured": {"isotropic shear modulus": -0.3, "isotropic Young's modulus": -0.3, "isotropic Poisson's ratio": 0.014, "elastic constant C₁₁": -6, "elastic constant C₁₂": 7.5, "elastic constant C₁₃": 2.4, "elastic constant C₃₃": 11.6, "elastic constant C₄₄": 0.0}, "vCPU_hours": 0.14, "longest_run": "Our DFT code, revPBE+D3 relaxation in a fixed cell for the elastic constants (2 atoms, 10,935 k-points, 4 steps): 16 s on 16 vCPUs (AMD EPYC)", "time_is_shared_with": ["revPBE+D3, Hill's mean", "revPBE+D3, Reuss's bound, as under hydrostatic pressure"]}, {"method": "revPBE+D3, Hill's mean", "program": "our DFT code", "structure_from": "revPBE+D3", "calculation": "small strains", "values": {"bulk modulus": 57.8}, "minus_measured": {"bulk modulus": 11.8}, "vCPU_hours": 0.14, "longest_run": "Our DFT code, revPBE+D3 relaxation in a fixed cell for the elastic constants (2 atoms, 10,935 k-points, 4 steps): 16 s on 16 vCPUs (AMD EPYC)", "time_is_shared_with": ["revPBE+D3, Reuss's bound, as under hydrostatic pressure", "revPBE+D3"]}, {"method": "revPBE+D3, Reuss's bound, as under hydrostatic pressure", "program": "our DFT code", "structure_from": "revPBE+D3", "calculation": "small strains", "values": {"bulk modulus": 55.2}, "minus_measured": {"bulk modulus": 9.2}, "vCPU_hours": 0.14, "longest_run": "Our DFT code, revPBE+D3 relaxation in a fixed cell for the elastic constants (2 atoms, 10,935 k-points, 4 steps): 16 s on 16 vCPUs (AMD EPYC)", "time_is_shared_with": ["revPBE+D3, Hill's mean", "revPBE+D3"]}, {"method": "rVV10", "program": "VASP 6.6.1", "structure_from": "rVV10", "calculation": "small strains", "values": {"isotropic shear modulus": 7.75, "isotropic Young's modulus": 21.8, "isotropic Poisson's ratio": 0.409, "elastic constant C₁₁": 63.5, "elastic constant C₁₂": 47.8, "elastic constant C₁₃": 31.7, "elastic constant C₃₃": 37.9, "elastic constant C₄₄": 7.0}, "minus_measured": {"isotropic shear modulus": -15.85, "isotropic Young's modulus": -40.0, "isotropic Poisson's ratio": 0.1, "elastic constant C₁₁": -51.0, "elastic constant C₁₂": 8.3, "elastic constant C₁₃": -8.2, "elastic constant C₃₃": -13.0, "elastic constant C₄₄": -12.9}}, {"method": "rVV10, Hill's mean", "program": "VASP 6.6.1", "structure_from": "rVV10", "calculation": "small strains", "values": {"bulk modulus": 39.8}, "minus_measured": {"bulk modulus": -6.2}}, {"method": "rVV10, Reuss's bound, as under hydrostatic pressure", "program": "VASP 6.6.1", "structure_from": "rVV10", "calculation": "small strains", "values": {"bulk modulus": 36.6}, "minus_measured": {"bulk modulus": -9.4}}, {"method": "vdW-DF-cx", "program": "VASP 6.6.1", "structure_from": "vdW-DF-cx", "calculation": "small strains", "values": {"isotropic shear modulus": 24.9, "isotropic Young's modulus": 65.0, "isotropic Poisson's ratio": 0.305, "elastic constant C₁₁": 127, "elastic constant C₁₂": 50.7, "elastic constant C₁₃": 35.9, "elastic constant C₃₃": 54.4, "elastic constant C₄₄": 17.4}, "minus_measured": {"isotropic shear modulus": 1.3, "isotropic Young's modulus": 3.2, "isotropic Poisson's ratio": -0.004, "elastic constant C₁₁": 12, "elastic constant C₁₂": 11.2, "elastic constant C₁₃": -4.0, "elastic constant C₃₃": 3.5, "elastic constant C₄₄": -2.5}}, {"method": "vdW-DF-cx, Hill's mean", "program": "VASP 6.6.1", "structure_from": "vdW-DF-cx", "calculation": "small strains", "values": {"bulk modulus": 55.6}, "minus_measured": {"bulk modulus": 9.6}}, {"method": "vdW-DF-cx, Reuss's bound, as under hydrostatic pressure", "program": "VASP 6.6.1", "structure_from": "vdW-DF-cx", "calculation": "small strains", "values": {"bulk modulus": 49.6}, "minus_measured": {"bulk modulus": 3.6}}, {"method": "vdW-DF3-opt2", "program": "VASP 6.6.1", "structure_from": "vdW-DF3-opt2", "calculation": "small strains", "values": {"isotropic shear modulus": 19.9, "isotropic Young's modulus": 52.5, "isotropic Poisson's ratio": 0.322, "elastic constant C₁₁": 109, "elastic constant C₁₂": 51.0, "elastic constant C₁₃": 30.9, "elastic constant C₃₃": 48.2, "elastic constant C₄₄": 13.6}, "minus_measured": {"isotropic shear modulus": -3.7, "isotropic Young's modulus": -9.3, "isotropic Poisson's ratio": 0.013, "elastic constant C₁₁": -6, "elastic constant C₁₂": 11.5, "elastic constant C₁₃": -9.0, "elastic constant C₃₃": -2.7, "elastic constant C₄₄": -6.3}}, {"method": "vdW-DF3-opt2, Hill's mean", "program": "VASP 6.6.1", "structure_from": "vdW-DF3-opt2", "calculation": "small strains", "values": {"bulk modulus": 49.1}, "minus_measured": {"bulk modulus": 3.1}}, {"method": "vdW-DF3-opt2, Reuss's bound, as under hydrostatic pressure", "program": "VASP 6.6.1", "structure_from": "vdW-DF3-opt2", "calculation": "small strains", "values": {"bulk modulus": 43.7}, "minus_measured": {"bulk modulus": -2.3}}], "meta-GGAs": [{"method": "MS2", "program": "VASP 6.6.1", "structure_from": "MS2", "calculation": "small strains", "values": {"isotropic shear modulus": 28.6, "isotropic Young's modulus": 73.8, "isotropic Poisson's ratio": 0.293, "elastic constant C₁₁": 141, "elastic constant C₁₂": 50.4, "elastic constant C₁₃": 40.5, "elastic constant C₃₃": 55.1, "elastic constant C₄₄": 21.2}, "minus_measured": {"isotropic shear modulus": 5.0, "isotropic Young's modulus": 12.0, "isotropic Poisson's ratio": -0.016, "elastic constant C₁₁": 26, "elastic constant C₁₂": 10.9, "elastic constant C₁₃": 0.6, "elastic constant C₃₃": 4.2, "elastic constant C₄₄": 1.3}}, {"method": "MS2, Hill's mean", "program": "VASP 6.6.1", "structure_from": "MS2", "calculation": "small strains", "values": {"bulk modulus": 59.3}, "minus_measured": {"bulk modulus": 13.3}}, {"method": "MS2, Reuss's bound, as under hydrostatic pressure", "program": "VASP 6.6.1", "structure_from": "MS2", "calculation": "small strains", "values": {"bulk modulus": 52.0}, "minus_measured": {"bulk modulus": 6.0}}, {"method": "OFR2", "program": "VASP 6.6.1", "structure_from": "OFR2", "calculation": "small strains", "values": {"isotropic shear modulus": 24.1, "isotropic Young's modulus": 62.8, "isotropic Poisson's ratio": 0.303, "elastic constant C₁₁": 133, "elastic constant C₁₂": 53.6, "elastic constant C₁₃": 36.0, "elastic constant C₃₃": 45.0, "elastic constant C₄₄": 16.7}, "minus_measured": {"isotropic shear modulus": 0.5, "isotropic Young's modulus": 1.0, "isotropic Poisson's ratio": -0.006, "elastic constant C₁₁": 18, "elastic constant C₁₂": 14.1, "elastic constant C₁₃": -3.9, "elastic constant C₃₃": -5.9, "elastic constant C₄₄": -3.2}}, {"method": "OFR2, Hill's mean", "program": "VASP 6.6.1", "structure_from": "OFR2", "calculation": "small strains", "values": {"bulk modulus": 53.1}, "minus_measured": {"bulk modulus": 7.1}}, {"method": "OFR2, Reuss's bound, as under hydrostatic pressure", "program": "VASP 6.6.1", "structure_from": "OFR2", "calculation": "small strains", "values": {"bulk modulus": 43.8}, "minus_measured": {"bulk modulus": -2.2}}, {"method": "revTPSS", "program": "VASP 6.6.1", "structure_from": "revTPSS", "calculation": "small strains", "values": {"isotropic shear modulus": 28.8, "isotropic Young's modulus": 74.8, "isotropic Poisson's ratio": 0.296, "elastic constant C₁₁": 135, "elastic constant C₁₂": 48.7, "elastic constant C₁₃": 41.8, "elastic constant C₃₃": 62.2, "elastic constant C₄₄": 22.4}, "minus_measured": {"isotropic shear modulus": 5.2, "isotropic Young's modulus": 13.0, "isotropic Poisson's ratio": -0.013, "elastic constant C₁₁": 20, "elastic constant C₁₂": 9.2, "elastic constant C₁₃": 1.9, "elastic constant C₃₃": 11.3, "elastic constant C₄₄": 2.5}}, {"method": "revTPSS, Hill's mean", "program": "VASP 6.6.1", "structure_from": "revTPSS", "calculation": "small strains", "values": {"bulk modulus": 61.2}, "minus_measured": {"bulk modulus": 15.2}}, {"method": "revTPSS, Reuss's bound, as under hydrostatic pressure", "program": "VASP 6.6.1", "structure_from": "revTPSS", "calculation": "small strains", "values": {"bulk modulus": 56.3}, "minus_measured": {"bulk modulus": 10.3}}, {"method": "r²SCAN", "program": "our DFT code", "structure_from": "r²SCAN", "calculation": "small strains", "values": {"isotropic shear modulus": 23.1, "isotropic Young's modulus": 59.7, "isotropic Poisson's ratio": 0.291, "elastic constant C₁₁": 127, "elastic constant C₁₂": 47.5, "elastic constant C₁₃": 32.4, "elastic constant C₃₃": 38.3, "elastic constant C₄₄": 15.9}, "minus_measured": {"isotropic shear modulus": -0.5, "isotropic Young's modulus": -2.1, "isotropic Poisson's ratio": -0.018, "elastic constant C₁₁": 12, "elastic constant C₁₂": 8.0, "elastic constant C₁₃": -7.5, "elastic constant C₃₃": -12.6, "elastic constant C₄₄": -4.0}, "vCPU_hours": 0.51, "longest_run": "Our DFT code, r²SCAN relaxation in a fixed cell for the elastic constants (2 atoms, 10,976 k-points, 3 steps): 73 s on 16 vCPUs (Intel Xeon)", "time_is_shared_with": ["r²SCAN, Hill's mean", "r²SCAN, Reuss's bound, as under hydrostatic pressure"]}, {"method": "r²SCAN", "program": "VASP 6.6.1", "structure_from": "r²SCAN", "calculation": "small strains", "values": {"isotropic shear modulus": 23.2, "isotropic Young's modulus": 60.1, "isotropic Poisson's ratio": 0.298, "elastic constant C₁₁": 126, "elastic constant C₁₂": 48.3, "elastic constant C₁₃": 33.9, "elastic constant C₃₃": 42.0, "elastic constant C₄₄": 16.1}, "minus_measured": {"isotropic shear modulus": -0.4, "isotropic Young's modulus": -1.7, "isotropic Poisson's ratio": -0.011, "elastic constant C₁₁": 12, "elastic constant C₁₂": 8.8, "elastic constant C₁₃": -6.0, "elastic constant C₃₃": -8.9, "elastic constant C₄₄": -3.8}}, {"method": "r²SCAN+D3", "program": "our DFT code", "structure_from": "r²SCAN+D3", "calculation": "small strains", "values": {"isotropic shear modulus": 26.9, "isotropic Young's modulus": 69.3, "isotropic Poisson's ratio": 0.29, "elastic constant C₁₁": 137, "elastic constant C₁₂": 50.2, "elastic constant C₁₃": 37.6, "elastic constant C₃₃": 47.9, "elastic constant C₄₄": 20.0}, "minus_measured": {"isotropic shear modulus": 3.3, "isotropic Young's modulus": 7.5, "isotropic Poisson's ratio": -0.019, "elastic constant C₁₁": 22, "elastic constant C₁₂": 10.7, "elastic constant C₁₃": -2.3, "elastic constant C₃₃": -3.0, "elastic constant C₄₄": 0.1}, "vCPU_hours": 0.56, "longest_run": "Our DFT code, r²SCAN+D3 relaxation in a fixed cell for the elastic constants (2 atoms, 11,760 k-points, 3 steps): 60 s on 16 vCPUs (Intel Xeon)", "time_is_shared_with": ["r²SCAN+D3, Hill's mean", "r²SCAN+D3, Reuss's bound, as under hydrostatic pressure"]}, {"method": "r²SCAN+D3, Hill's mean", "program": "our DFT code", "structure_from": "r²SCAN+D3", "calculation": "small strains", "values": {"bulk modulus": 54.9}, "minus_measured": {"bulk modulus": 8.9}, "vCPU_hours": 0.56, "longest_run": "Our DFT code, r²SCAN+D3 relaxation in a fixed cell for the elastic constants (2 atoms, 11,760 k-points, 3 steps): 60 s on 16 vCPUs (Intel Xeon)", "time_is_shared_with": ["r²SCAN+D3, Reuss's bound, as under hydrostatic pressure", "r²SCAN+D3"]}, {"method": "r²SCAN+D3, Reuss's bound, as under hydrostatic pressure", "program": "our DFT code", "structure_from": "r²SCAN+D3", "calculation": "small strains", "values": {"bulk modulus": 46.3}, "minus_measured": {"bulk modulus": 0.3}, "vCPU_hours": 0.56, "longest_run": "Our DFT code, r²SCAN+D3 relaxation in a fixed cell for the elastic constants (2 atoms, 11,760 k-points, 3 steps): 60 s on 16 vCPUs (Intel Xeon)", "time_is_shared_with": ["r²SCAN+D3, Hill's mean", "r²SCAN+D3"]}, {"method": "r²SCAN+D4", "program": "our DFT code", "structure_from": "r²SCAN+D4", "calculation": "small strains", "values": {"isotropic shear modulus": 25.1, "isotropic Young's modulus": 64.8, "isotropic Poisson's ratio": 0.291, "elastic constant C₁₁": 134, "elastic constant C₁₂": 49.7, "elastic constant C₁₃": 35.3, "elastic constant C₃₃": 43.2, "elastic constant C₄₄": 17.8}, "minus_measured": {"isotropic shear modulus": 1.5, "isotropic Young's modulus": 3.0, "isotropic Poisson's ratio": -0.018, "elastic constant C₁₁": 20, "elastic constant C₁₂": 10.2, "elastic constant C₁₃": -4.6, "elastic constant C₃₃": -7.7, "elastic constant C₄₄": -2.1}, "vCPU_hours": 0.48, "longest_run": "Our DFT code, r²SCAN+D4 relaxation in a fixed cell for the elastic constants (2 atoms, 10,976 k-points, 2 steps): 51 s on 16 vCPUs (Intel Xeon)", "time_is_shared_with": ["r²SCAN+D4, Hill's mean", "r²SCAN+D4, Reuss's bound, as under hydrostatic pressure"]}, {"method": "r²SCAN+D4, Hill's mean", "program": "our DFT code", "structure_from": "r²SCAN+D4", "calculation": "small strains", "values": {"bulk modulus": 51.7}, "minus_measured": {"bulk modulus": 5.7}, "vCPU_hours": 0.48, "longest_run": "Our DFT code, r²SCAN+D4 relaxation in a fixed cell for the elastic constants (2 atoms, 10,976 k-points, 2 steps): 51 s on 16 vCPUs (Intel Xeon)", "time_is_shared_with": ["r²SCAN+D4, Reuss's bound, as under hydrostatic pressure", "r²SCAN+D4"]}, {"method": "r²SCAN+D4, Reuss's bound, as under hydrostatic pressure", "program": "our DFT code", "structure_from": "r²SCAN+D4", "calculation": "small strains", "values": {"bulk modulus": 42.2}, "minus_measured": {"bulk modulus": -3.8}, "vCPU_hours": 0.48, "longest_run": "Our DFT code, r²SCAN+D4 relaxation in a fixed cell for the elastic constants (2 atoms, 10,976 k-points, 2 steps): 51 s on 16 vCPUs (Intel Xeon)", "time_is_shared_with": ["r²SCAN+D4, Hill's mean", "r²SCAN+D4"]}, {"method": "r²SCAN+rVV10", "program": "our DFT code", "structure_from": "r²SCAN+rVV10", "calculation": "small strains", "values": {"isotropic shear modulus": 26.4, "isotropic Young's modulus": 68.3, "isotropic Poisson's ratio": 0.292, "elastic constant C₁₁": 136, "elastic constant C₁₂": 50.8, "elastic constant C₁₃": 37.4, "elastic constant C₃₃": 47.5, "elastic constant C₄₄": 19.4}, "minus_measured": {"isotropic shear modulus": 2.8, "isotropic Young's modulus": 6.5, "isotropic Poisson's ratio": -0.017, "elastic constant C₁₁": 22, "elastic constant C₁₂": 11.3, "elastic constant C₁₃": -2.5, "elastic constant C₃₃": -3.4, "elastic constant C₄₄": -0.5}, "vCPU_hours": 0.33, "longest_run": "Our DFT code, r²SCAN+rVV10 relaxation in a fixed cell for the elastic constants (2 atoms, 11,760 k-points, 3 steps): 38 s on 16 vCPUs (AMD EPYC)", "time_is_shared_with": ["r²SCAN+rVV10, Hill's mean", "r²SCAN+rVV10, Reuss's bound, as under hydrostatic pressure"]}, {"method": "r²SCAN+rVV10, Hill's mean", "program": "our DFT code", "structure_from": "r²SCAN+rVV10", "calculation": "small strains", "values": {"bulk modulus": 54.7}, "minus_measured": {"bulk modulus": 8.7}, "vCPU_hours": 0.33, "longest_run": "Our DFT code, r²SCAN+rVV10 relaxation in a fixed cell for the elastic constants (2 atoms, 11,760 k-points, 3 steps): 38 s on 16 vCPUs (AMD EPYC)", "time_is_shared_with": ["r²SCAN+rVV10, Reuss's bound, as under hydrostatic pressure", "r²SCAN+rVV10"]}, {"method": "r²SCAN+rVV10, Reuss's bound, as under hydrostatic pressure", "program": "our DFT code", "structure_from": "r²SCAN+rVV10", "calculation": "small strains", "values": {"bulk modulus": 46.0}, "minus_measured": {"bulk modulus": 0.0}, "vCPU_hours": 0.33, "longest_run": "Our DFT code, r²SCAN+rVV10 relaxation in a fixed cell for the elastic constants (2 atoms, 11,760 k-points, 3 steps): 38 s on 16 vCPUs (AMD EPYC)", "time_is_shared_with": ["r²SCAN+rVV10, Hill's mean", "r²SCAN+rVV10"]}, {"method": "r²SCAN, Hill's mean", "program": "our DFT code", "structure_from": "r²SCAN", "calculation": "small strains", "values": {"bulk modulus": 47.6}, "minus_measured": {"bulk modulus": 1.6}, "vCPU_hours": 0.51, "longest_run": "Our DFT code, r²SCAN relaxation in a fixed cell for the elastic constants (2 atoms, 10,976 k-points, 3 steps): 73 s on 16 vCPUs (Intel Xeon)", "time_is_shared_with": ["r²SCAN, Reuss's bound, as under hydrostatic pressure", "r²SCAN"]}, {"method": "r²SCAN, Hill's mean", "program": "VASP 6.6.1", "structure_from": "r²SCAN", "calculation": "small strains", "values": {"bulk modulus": 49.6}, "minus_measured": {"bulk modulus": 3.6}}, {"method": "r²SCAN, Reuss's bound, as under hydrostatic pressure", "program": "our DFT code", "structure_from": "r²SCAN", "calculation": "small strains", "values": {"bulk modulus": 37.7}, "minus_measured": {"bulk modulus": -8.3}, "vCPU_hours": 0.51, "longest_run": "Our DFT code, r²SCAN relaxation in a fixed cell for the elastic constants (2 atoms, 10,976 k-points, 3 steps): 73 s on 16 vCPUs (Intel Xeon)", "time_is_shared_with": ["r²SCAN, Hill's mean", "r²SCAN"]}, {"method": "r²SCAN, Reuss's bound, as under hydrostatic pressure", "program": "VASP 6.6.1", "structure_from": "r²SCAN", "calculation": "small strains", "values": {"bulk modulus": 40.9}, "minus_measured": {"bulk modulus": -5.1}}, {"method": "SCAN", "program": "VASP 6.6.1", "structure_from": "SCAN", "calculation": "small strains", "values": {"isotropic shear modulus": 24.9, "isotropic Young's modulus": 64.5, "isotropic Poisson's ratio": 0.296, "elastic constant C₁₁": 136, "elastic constant C₁₂": 50.4, "elastic constant C₁₃": 36.8, "elastic constant C₃₃": 43.7, "elastic constant C₄₄": 17.2}, "minus_measured": {"isotropic shear modulus": 1.3, "isotropic Young's modulus": 2.7, "isotropic Poisson's ratio": -0.013, "elastic constant C₁₁": 22, "elastic constant C₁₂": 10.9, "elastic constant C₁₃": -3.1, "elastic constant C₃₃": -7.2, "elastic constant C₄₄": -2.7}}, {"method": "SCAN, Hill's mean", "program": "VASP 6.6.1", "structure_from": "SCAN", "calculation": "small strains", "values": {"bulk modulus": 52.8}, "minus_measured": {"bulk modulus": 6.8}}, {"method": "SCAN, Reuss's bound, as under hydrostatic pressure", "program": "VASP 6.6.1", "structure_from": "SCAN", "calculation": "small strains", "values": {"bulk modulus": 42.9}, "minus_measured": {"bulk modulus": -3.1}}], "hybrid functionals": [{"method": "B3LYP", "program": "our DFT code", "structure_from": "B3LYP", "calculation": "small strains in a hybrid", "notes": ["Our DFT code strained the relaxed crystal in B3LYP. Its stresses are corrected for a coarse k-mesh by runs of r²SCAN."], "caution": "Some of these results are doubtful; see the notes after them.", "values": {"isotropic shear modulus": 13.7, "isotropic Young's modulus": 35.9, "isotropic Poisson's ratio": 0.313, "elastic constant C₁₁": 71.7, "elastic constant C₁₂": 39.8, "elastic constant C₁₃": 18.5, "elastic constant C₃₃": 30.4, "elastic constant C₄₄": 11.4}, "minus_measured": {"isotropic shear modulus": -9.9, "isotropic Young's modulus": -25.9, "isotropic Poisson's ratio": 0.004, "elastic constant C₁₁": -42.8, "elastic constant C₁₂": 0.3, "elastic constant C₁₃": -21.4, "elastic constant C₃₃": -20.5, "elastic constant C₄₄": -8.5}, "vCPU_hours": 5.9, "longest_run": "Our DFT code, B3LYP single point for the elastic constants (2 atoms, 1,800 k-points): 5.7 min on 16 vCPUs (AMD EPYC)", "time_is_shared_with": ["B3LYP, Hill's mean", "B3LYP, Reuss's bound, as under hydrostatic pressure"], "notes_on_the_results": {"notes": ["With 1,800 k-points on the coarse mesh in place of 1,183, the bulk and shear moduli are 31.4 and 13.0 GPa, and single strains' stiffnesses move by up to 19%."]}}, {"method": "B3LYP, Hill's mean", "program": "our DFT code", "structure_from": "B3LYP", "calculation": "small strains in a hybrid", "notes": ["Our DFT code strained the relaxed crystal in B3LYP. Its stresses are corrected for a coarse k-mesh by runs of r²SCAN."], "caution": "Some of these results are doubtful; see the notes after them.", "values": {"bulk modulus": 32.0}, "minus_measured": {"bulk modulus": -14.0}, "vCPU_hours": 5.9, "longest_run": "Our DFT code, B3LYP single point for the elastic constants (2 atoms, 1,800 k-points): 5.7 min on 16 vCPUs (AMD EPYC)", "time_is_shared_with": ["B3LYP, Reuss's bound, as under hydrostatic pressure", "B3LYP"], "notes_on_the_results": {"notes": ["With 1,800 k-points on the coarse mesh in place of 1,183, the bulk and shear moduli are 31.4 and 13.0 GPa, and single strains' stiffnesses move by up to 19%."]}}, {"method": "B3LYP, Reuss's bound, as under hydrostatic pressure", "program": "our DFT code", "structure_from": "B3LYP", "calculation": "small strains in a hybrid", "notes": ["Our DFT code strained the relaxed crystal in B3LYP. Its stresses are corrected for a coarse k-mesh by runs of r²SCAN."], "caution": "Some of these results are doubtful; see the notes after them.", "values": {"bulk modulus": 27.5}, "minus_measured": {"bulk modulus": -18.5}, "vCPU_hours": 5.9, "longest_run": "Our DFT code, B3LYP single point for the elastic constants (2 atoms, 1,800 k-points): 5.7 min on 16 vCPUs (AMD EPYC)", "time_is_shared_with": ["B3LYP, Hill's mean", "B3LYP"], "notes_on_the_results": {"notes": ["With 1,800 k-points on the coarse mesh in place of 1,183, the bulk and shear moduli are 31.4 and 13.0 GPa, and single strains' stiffnesses move by up to 19%."]}}, {"method": "HSE06", "program": "our DFT code", "structure_from": "HSE06", "calculation": "small strains in HSE06", "notes": ["Our DFT code strained the relaxed crystal in HSE06. Its stresses are corrected for a coarse k-mesh by runs of r²SCAN."], "caution": "Some of these results are doubtful; see the notes after them.", "values": {"isotropic shear modulus": 25.7, "isotropic Young's modulus": 65.6, "isotropic Poisson's ratio": 0.275, "elastic constant C₁₁": 110, "elastic constant C₁₂": 37.5, "elastic constant C₁₃": 32.5, "elastic constant C₃₃": 49.6, "elastic constant C₄₄": 22.3}, "minus_measured": {"isotropic shear modulus": 2.1, "isotropic Young's modulus": 3.8, "isotropic Poisson's ratio": -0.034, "elastic constant C₁₁": -4, "elastic constant C₁₂": -2.0, "elastic constant C₁₃": -7.4, "elastic constant C₃₃": -1.3, "elastic constant C₄₄": 2.4}, "vCPU_hours": 3.6, "longest_run": "Our DFT code, HSE06 relaxation in a fixed cell for the elastic constants (2 atoms, 1,183 k-points, 3 steps): 2.8 min on 16 vCPUs (AMD EPYC)", "time_is_shared_with": ["HSE06, Hill's mean", "HSE06, Reuss's bound, as under hydrostatic pressure"], "notes_on_the_results": {"notes": ["With 1,800 k-points on the coarse mesh in place of 1,183, the bulk and shear moduli are 48.2 and 24.8 GPa, and single strains' stiffnesses move by up to 11%."]}}, {"method": "HSE06+D3", "program": "our DFT code", "structure_from": "HSE06+D3", "calculation": "small strains in HSE06", "notes": ["Our DFT code strained the relaxed crystal in HSE06+D3. Its stresses are corrected for a coarse k-mesh by runs of r²SCAN+rVV10."], "caution": "Some of these results are doubtful; see the notes after them.", "values": {"isotropic shear modulus": 35.6, "isotropic Young's modulus": 90.0, "isotropic Poisson's ratio": 0.266, "elastic constant C₁₁": 145, "elastic constant C₁₂": 42.7, "elastic constant C₁₃": 43.4, "elastic constant C₃₃": 67.8, "elastic constant C₄₄": 30.6}, "minus_measured": {"isotropic shear modulus": 12.0, "isotropic Young's modulus": 28.2, "isotropic Poisson's ratio": -0.043, "elastic constant C₁₁": 30, "elastic constant C₁₂": 3.2, "elastic constant C₁₃": 3.5, "elastic constant C₃₃": 16.9, "elastic constant C₄₄": 10.7}, "vCPU_hours": 3.4, "longest_run": "Our DFT code, HSE06+D3 single point for the elastic constants (2 atoms, 1,800 k-points): 3.0 min on 16 vCPUs (Intel Xeon)", "time_is_shared_with": ["HSE06+D3, Hill's mean", "HSE06+D3, Reuss's bound, as under hydrostatic pressure"], "notes_on_the_results": {"notes": ["With 1,800 k-points on the coarse mesh in place of 1,352, the bulk and shear moduli are 63.1 and 33.0 GPa, and single strains' stiffnesses move by up to 26%."]}}, {"method": "HSE06+D3, Hill's mean", "program": "our DFT code", "structure_from": "HSE06+D3", "calculation": "small strains in HSE06", "notes": ["Our DFT code strained the relaxed crystal in HSE06+D3. Its stresses are corrected for a coarse k-mesh by runs of r²SCAN+rVV10."], "caution": "Some of these results are doubtful; see the notes after them.", "values": {"bulk modulus": 64.2}, "minus_measured": {"bulk modulus": 18.2}, "vCPU_hours": 3.4, "longest_run": "Our DFT code, HSE06+D3 single point for the elastic constants (2 atoms, 1,800 k-points): 3.0 min on 16 vCPUs (Intel Xeon)", "time_is_shared_with": ["HSE06+D3, Reuss's bound, as under hydrostatic pressure", "HSE06+D3"], "notes_on_the_results": {"notes": ["With 1,800 k-points on the coarse mesh in place of 1,352, the bulk and shear moduli are 63.1 and 33.0 GPa, and single strains' stiffnesses move by up to 26%."]}}, {"method": "HSE06+D3, Reuss's bound, as under hydrostatic pressure", "program": "our DFT code", "structure_from": "HSE06+D3", "calculation": "small strains in HSE06", "notes": ["Our DFT code strained the relaxed crystal in HSE06+D3. Its stresses are corrected for a coarse k-mesh by runs of r²SCAN+rVV10."], "caution": "Some of these results are doubtful; see the notes after them.", "values": {"bulk modulus": 59.9}, "minus_measured": {"bulk modulus": 13.9}, "vCPU_hours": 3.4, "longest_run": "Our DFT code, HSE06+D3 single point for the elastic constants (2 atoms, 1,800 k-points): 3.0 min on 16 vCPUs (Intel Xeon)", "time_is_shared_with": ["HSE06+D3, Hill's mean", "HSE06+D3"], "notes_on_the_results": {"notes": ["With 1,800 k-points on the coarse mesh in place of 1,352, the bulk and shear moduli are 63.1 and 33.0 GPa, and single strains' stiffnesses move by up to 26%."]}}, {"method": "HSE06, Hill's mean", "program": "our DFT code", "structure_from": "HSE06", "calculation": "small strains in HSE06", "notes": ["Our DFT code strained the relaxed crystal in HSE06. Its stresses are corrected for a coarse k-mesh by runs of r²SCAN."], "caution": "Some of these results are doubtful; see the notes after them.", "values": {"bulk modulus": 48.6}, "minus_measured": {"bulk modulus": 2.6}, "vCPU_hours": 3.6, "longest_run": "Our DFT code, HSE06 relaxation in a fixed cell for the elastic constants (2 atoms, 1,183 k-points, 3 steps): 2.8 min on 16 vCPUs (AMD EPYC)", "time_is_shared_with": ["HSE06, Reuss's bound, as under hydrostatic pressure", "HSE06"], "notes_on_the_results": {"notes": ["With 1,800 k-points on the coarse mesh in place of 1,183, the bulk and shear moduli are 48.2 and 24.8 GPa, and single strains' stiffnesses move by up to 11%."]}}, {"method": "HSE06, Reuss's bound, as under hydrostatic pressure", "program": "our DFT code", "structure_from": "HSE06", "calculation": "small strains in HSE06", "notes": ["Our DFT code strained the relaxed crystal in HSE06. Its stresses are corrected for a coarse k-mesh by runs of r²SCAN."], "caution": "Some of these results are doubtful; see the notes after them.", "values": {"bulk modulus": 44.6}, "minus_measured": {"bulk modulus": -1.4}, "vCPU_hours": 3.6, "longest_run": "Our DFT code, HSE06 relaxation in a fixed cell for the elastic constants (2 atoms, 1,183 k-points, 3 steps): 2.8 min on 16 vCPUs (AMD EPYC)", "time_is_shared_with": ["HSE06, Hill's mean", "HSE06"], "notes_on_the_results": {"notes": ["With 1,800 k-points on the coarse mesh in place of 1,183, the bulk and shear moduli are 48.2 and 24.8 GPa, and single strains' stiffnesses move by up to 11%."]}}, {"method": "HSEsol", "program": "our DFT code", "structure_from": "HSEsol", "calculation": "small strains in a hybrid", "notes": ["Our DFT code strained the relaxed crystal in HSEsol. Its stresses are corrected for a coarse k-mesh by runs of r²SCAN."], "caution": "Some of these results are doubtful; see the notes after them.", "values": {"isotropic shear modulus": 31.0, "isotropic Young's modulus": 79.2, "isotropic Poisson's ratio": 0.277, "elastic constant C₁₁": 133, "elastic constant C₁₂": 43.2, "elastic constant C₁₃": 42.2, "elastic constant C₃₃": 58.2, "elastic constant C₄₄": 27.8}, "minus_measured": {"isotropic shear modulus": 7.4, "isotropic Young's modulus": 17.4, "isotropic Poisson's ratio": -0.032, "elastic constant C₁₁": 18, "elastic constant C₁₂": 3.7, "elastic constant C₁₃": 2.3, "elastic constant C₃₃": 7.3, "elastic constant C₄₄": 7.9}, "vCPU_hours": 2.9, "longest_run": "Our DFT code, HSEsol relaxation in a fixed cell for the elastic constants (2 atoms, 1,183 k-points, 2 steps): 2.9 min on 16 vCPUs (Intel Xeon)", "time_is_shared_with": ["HSEsol, Hill's mean", "HSEsol, Reuss's bound, as under hydrostatic pressure"], "notes_on_the_results": {"notes": ["With 1,800 k-points on the coarse mesh in place of 1,183, the bulk and shear moduli are 58.6 and 29.4 GPa, and single strains' stiffnesses move by up to 16%."]}}, {"method": "HSEsol, Hill's mean", "program": "our DFT code", "structure_from": "HSEsol", "calculation": "small strains in a hybrid", "notes": ["Our DFT code strained the relaxed crystal in HSEsol. Its stresses are corrected for a coarse k-mesh by runs of r²SCAN."], "caution": "Some of these results are doubtful; see the notes after them.", "values": {"bulk modulus": 59.3}, "minus_measured": {"bulk modulus": 13.3}, "vCPU_hours": 2.9, "longest_run": "Our DFT code, HSEsol relaxation in a fixed cell for the elastic constants (2 atoms, 1,183 k-points, 2 steps): 2.9 min on 16 vCPUs (Intel Xeon)", "time_is_shared_with": ["HSEsol, Reuss's bound, as under hydrostatic pressure", "HSEsol"], "notes_on_the_results": {"notes": ["With 1,800 k-points on the coarse mesh in place of 1,183, the bulk and shear moduli are 58.6 and 29.4 GPa, and single strains' stiffnesses move by up to 16%."]}}, {"method": "HSEsol, Reuss's bound, as under hydrostatic pressure", "program": "our DFT code", "structure_from": "HSEsol", "calculation": "small strains in a hybrid", "notes": ["Our DFT code strained the relaxed crystal in HSEsol. Its stresses are corrected for a coarse k-mesh by runs of r²SCAN."], "caution": "Some of these results are doubtful; see the notes after them.", "values": {"bulk modulus": 54.1}, "minus_measured": {"bulk modulus": 8.1}, "vCPU_hours": 2.9, "longest_run": "Our DFT code, HSEsol relaxation in a fixed cell for the elastic constants (2 atoms, 1,183 k-points, 2 steps): 2.9 min on 16 vCPUs (Intel Xeon)", "time_is_shared_with": ["HSEsol, Hill's mean", "HSEsol"], "notes_on_the_results": {"notes": ["With 1,800 k-points on the coarse mesh in place of 1,183, the bulk and shear moduli are 58.6 and 29.4 GPa, and single strains' stiffnesses move by up to 16%."]}}, {"method": "PBE0", "program": "our DFT code", "structure_from": "PBE0", "calculation": "small strains in a hybrid", "notes": ["Our DFT code strained the relaxed crystal in PBE0. Its stresses are corrected for a coarse k-mesh by runs of r²SCAN."], "caution": "Some of these results are doubtful; see the notes after them.", "values": {"isotropic shear modulus": 32.9, "isotropic Young's modulus": 81.5, "isotropic Poisson's ratio": 0.238, "elastic constant C₁₁": 125, "elastic constant C₁₂": 33.6, "elastic constant C₁₃": 33.3, "elastic constant C₃₃": 54.1, "elastic constant C₄₄": 30.5}, "minus_measured": {"isotropic shear modulus": 9.3, "isotropic Young's modulus": 19.7, "isotropic Poisson's ratio": -0.071, "elastic constant C₁₁": 10, "elastic constant C₁₂": -5.9, "elastic constant C₁₃": -6.6, "elastic constant C₃₃": 3.2, "elastic constant C₄₄": 10.6}, "vCPU_hours": 3.7, "longest_run": "Our DFT code, PBE0 relaxation in a fixed cell for the elastic constants (2 atoms, 1,183 k-points, 3 steps): 3.0 min on 16 vCPUs (AMD EPYC)", "time_is_shared_with": ["PBE0, Hill's mean", "PBE0, Reuss's bound, as under hydrostatic pressure"], "notes_on_the_results": {"notes": ["With 1,800 k-points on the coarse mesh in place of 1,183, the bulk and shear moduli are 51.5 and 29.1 GPa, and single strains' stiffnesses move by up to 25%."]}}, {"method": "PBE0, Hill's mean", "program": "our DFT code", "structure_from": "PBE0", "calculation": "small strains in a hybrid", "notes": ["Our DFT code strained the relaxed crystal in PBE0. Its stresses are corrected for a coarse k-mesh by runs of r²SCAN."], "caution": "Some of these results are doubtful; see the notes after them.", "values": {"bulk modulus": 51.9}, "minus_measured": {"bulk modulus": 5.9}, "vCPU_hours": 3.7, "longest_run": "Our DFT code, PBE0 relaxation in a fixed cell for the elastic constants (2 atoms, 1,183 k-points, 3 steps): 3.0 min on 16 vCPUs (AMD EPYC)", "time_is_shared_with": ["PBE0, Reuss's bound, as under hydrostatic pressure", "PBE0"], "notes_on_the_results": {"notes": ["With 1,800 k-points on the coarse mesh in place of 1,183, the bulk and shear moduli are 51.5 and 29.1 GPa, and single strains' stiffnesses move by up to 25%."]}}, {"method": "PBE0, Reuss's bound, as under hydrostatic pressure", "program": "our DFT code", "structure_from": "PBE0", "calculation": "small strains in a hybrid", "notes": ["Our DFT code strained the relaxed crystal in PBE0. Its stresses are corrected for a coarse k-mesh by runs of r²SCAN."], "caution": "Some of these results are doubtful; see the notes after them.", "values": {"bulk modulus": 47.6}, "minus_measured": {"bulk modulus": 1.6}, "vCPU_hours": 3.7, "longest_run": "Our DFT code, PBE0 relaxation in a fixed cell for the elastic constants (2 atoms, 1,183 k-points, 3 steps): 3.0 min on 16 vCPUs (AMD EPYC)", "time_is_shared_with": ["PBE0, Hill's mean", "PBE0"], "notes_on_the_results": {"notes": ["With 1,800 k-points on the coarse mesh in place of 1,183, the bulk and shear moduli are 51.5 and 29.1 GPa, and single strains' stiffnesses move by up to 25%."]}}, {"method": "r²SCANh", "program": "our DFT code", "structure_from": "r²SCANh", "calculation": "small strains in a hybrid", "notes": ["Our DFT code strained the relaxed crystal in r²SCANh. Its stresses are corrected for a coarse k-mesh by runs of r²SCAN."], "caution": "Some of these results are doubtful; see the notes after them.", "values": {"isotropic shear modulus": 29.0, "isotropic Young's modulus": 73.7, "isotropic Poisson's ratio": 0.269, "elastic constant C₁₁": 128, "elastic constant C₁₂": 42.0, "elastic constant C₁₃": 36.9, "elastic constant C₃₃": 49.2, "elastic constant C₄₄": 25.3}, "minus_measured": {"isotropic shear modulus": 5.4, "isotropic Young's modulus": 11.9, "isotropic Poisson's ratio": -0.04, "elastic constant C₁₁": 14, "elastic constant C₁₂": 2.5, "elastic constant C₁₃": -3.0, "elastic constant C₃₃": -1.7, "elastic constant C₄₄": 5.4}, "vCPU_hours": 5.3, "longest_run": "Our DFT code, r²SCANh single point for the elastic constants (2 atoms, 1,800 k-points): 4.5 min on 16 vCPUs (Intel Xeon)", "time_is_shared_with": ["r²SCANh, Hill's mean", "r²SCANh, Reuss's bound, as under hydrostatic pressure"], "notes_on_the_results": {"notes": ["With 1,800 k-points on the coarse mesh in place of 1,183, the bulk and shear moduli are 53.6 and 29.7 GPa, and single strains' stiffnesses move by up to 9%."]}}, {"method": "r²SCANh, Hill's mean", "program": "our DFT code", "structure_from": "r²SCANh", "calculation": "small strains in a hybrid", "notes": ["Our DFT code strained the relaxed crystal in r²SCANh. Its stresses are corrected for a coarse k-mesh by runs of r²SCAN."], "caution": "Some of these results are doubtful; see the notes after them.", "values": {"bulk modulus": 53.2}, "minus_measured": {"bulk modulus": 7.2}, "vCPU_hours": 5.3, "longest_run": "Our DFT code, r²SCANh single point for the elastic constants (2 atoms, 1,800 k-points): 4.5 min on 16 vCPUs (Intel Xeon)", "time_is_shared_with": ["r²SCANh, Reuss's bound, as under hydrostatic pressure", "r²SCANh"], "notes_on_the_results": {"notes": ["With 1,800 k-points on the coarse mesh in place of 1,183, the bulk and shear moduli are 53.6 and 29.7 GPa, and single strains' stiffnesses move by up to 9%."]}}, {"method": "r²SCANh, Reuss's bound, as under hydrostatic pressure", "program": "our DFT code", "structure_from": "r²SCANh", "calculation": "small strains in a hybrid", "notes": ["Our DFT code strained the relaxed crystal in r²SCANh. Its stresses are corrected for a coarse k-mesh by runs of r²SCAN."], "caution": "Some of these results are doubtful; see the notes after them.", "values": {"bulk modulus": 46.7}, "minus_measured": {"bulk modulus": 0.7}, "vCPU_hours": 5.3, "longest_run": "Our DFT code, r²SCANh single point for the elastic constants (2 atoms, 1,800 k-points): 4.5 min on 16 vCPUs (Intel Xeon)", "time_is_shared_with": ["r²SCANh, Hill's mean", "r²SCANh"], "notes_on_the_results": {"notes": ["With 1,800 k-points on the coarse mesh in place of 1,183, the bulk and shear moduli are 53.6 and 29.7 GPa, and single strains' stiffnesses move by up to 9%."]}}]}, "without_a_value": [{"methods": ["small strains, on BLYP in our DFT code"], "why": "It ran, and gave no value of this that we count. Its report says: Stiffness: a strain of about 2% moves atoms by up to 0.73 Å, too far for the stresses to be taken as linear in it, so there are no reliable elastic constants."}, {"methods": ["small strains, on vdW-DF2 in VASP"], "why": "It ran, and gave no value of this that we count. Its report says: Stiffness: a strain of about 2% moves atoms by up to 0.97 Å, too far for the stresses to be taken as linear in it, so there are no reliable elastic constants."}, {"methods": ["small strains in a hybrid, on r²SCAN0 in our DFT code"], "why": "It ran, and gave no value of this that we count. Its report says: There are no reliable elastic constants in r²SCAN0. The stiffness against some strain depends too strongly on the k-mesh."}], "notes_on_the_results": {"notes_on_several_methods": [{"methods": ["B3LYP", "B3LYP, Hill's mean", "B3LYP, Reuss's bound, as under hydrostatic pressure", "HSE06", "HSE06+D3", "HSE06+D3, Hill's mean", "HSE06+D3, Reuss's bound, as under hydrostatic pressure", "HSE06, Hill's mean", "HSE06, Reuss's bound, as under hydrostatic pressure", "HSEsol", "HSEsol, Hill's mean", "HSEsol, Reuss's bound, as under hydrostatic pressure", "PBE0", "PBE0, Hill's mean", "PBE0, Reuss's bound, as under hydrostatic pressure", "r²SCANh", "r²SCANh, Hill's mean", "r²SCANh, Reuss's bound, as under hydrostatic pressure"], "note": "r²SCAN has next to no gap there, so that correction is rough."}]}}